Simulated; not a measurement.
{"formula": "LiI", "space_group": "Fm-3m", "property": "cell", "units": {"volume": "Å³ per atom", "a": "Å"}, "notes": ["The measured volume is a single paper's, mostly at room temperature, and other papers' can differ from it by 1 or 2%.", "A calculated cell leaves out zero-point and thermal expansion, unless its method names them.", "The starting structure is a measured one from the Crystallography Open Database, with 2 atoms in the primitive cell.", "A method without structure_from relaxed the crystal itself. Its time sums all of its runs on this crystal, with any search of magnetic orders. A method with structure_from starts from that ground state, whose runs its time leaves out, and so does one with relaxed_again_from, which then relaxes the crystal by its own method. Runs on elements and free atoms, which many crystals share, are mostly left out too. Machines differ, so like runs' times can differ severalfold. K-points are counted before symmetry."], "measured": [{"quantity": "volume", "value": 27.0, "conditions": "at an unlisted temperature", "source": "Wyckoff, Crystal Structures, volume 1, 1963; COD 9008669"}, {"quantity": "a", "value": 6, "conditions": "at an unlisted temperature", "source": "Wyckoff, Crystal Structures, volume 1, 1963; COD 9008669"}], "calculated": {"the local density approximation": [{"method": "LDA", "program": "our DFT code", "values": {"volume": 24.48, "a": 5.807}, "minus_measured": {"volume": -2.52, "a": -0.193}, "volume_above_measured_percent": -9.3, "vCPU_hours": 0.016, "longest_run": "Our DFT code, LDA relaxation (2 atoms, 6×6×6 k-mesh, 4 steps): 6 s on 4 vCPUs (Intel Xeon)"}], "GGAs": [{"method": "AM05", "program": "VASP 6.6.1", "values": {"volume": 26.7, "a": 5.977}, "minus_measured": {"volume": -0.3, "a": -0.023}, "volume_above_measured_percent": -1.1}, {"method": "BLYP", "program": "our DFT code", "values": {"volume": 29.47, "a": 6.177}, "minus_measured": {"volume": 2.47, "a": 0.177}, "volume_above_measured_percent": 9.1, "vCPU_hours": 0.014, "longest_run": "Our DFT code, BLYP relaxation (2 atoms, 6×6×6 k-mesh, 4 steps): 8 s on 4 vCPUs (Intel Xeon)"}, {"method": "PBE", "program": "our DFT code", "values": {"volume": 27.26, "a": 6.019}, "minus_measured": {"volume": 0.26, "a": 0.019}, "volume_above_measured_percent": 1.0, "vCPU_hours": 0.0078, "longest_run": "Our DFT code, PBE single point (2 atoms, 9×9×9 k-mesh): 2 s on 4 vCPUs (Intel Xeon)"}, {"method": "PBEsol", "program": "our DFT code", "values": {"volume": 25.72, "a": 5.903}, "minus_measured": {"volume": -1.28, "a": -0.097}, "volume_above_measured_percent": -4.8, "vCPU_hours": 0.017, "longest_run": "Our DFT code, PBEsol relaxation (2 atoms, 6×6×6 k-mesh, 4 steps): 5 s on 4 vCPUs (Intel Xeon)"}, {"method": "revPBE", "program": "our DFT code", "values": {"volume": 28.75, "a": 6.127}, "minus_measured": {"volume": 1.75, "a": 0.127}, "volume_above_measured_percent": 6.5, "vCPU_hours": 0.0078, "longest_run": "Our DFT code, revPBE relaxation (2 atoms, 6×6×6 k-mesh, 4 steps): 2 s on 4 vCPUs (Intel Xeon)"}, {"method": "RPBE", "program": "our DFT code", "values": {"volume": 28.97, "a": 6.143}, "minus_measured": {"volume": 1.97, "a": 0.143}, "volume_above_measured_percent": 7.3, "vCPU_hours": 0.02, "longest_run": "Our DFT code, RPBE relaxation (2 atoms, 6×6×6 k-mesh, 4 steps): 8 s on 4 vCPUs (Intel Xeon)"}, {"method": "PBEsol, at 300 K with vibrations, on the crystal relaxed again in that", "program": "Our DFT code; the learned potential PET-OMAD; the learned potential PET-MAD; the learned potential PET-OMat", "relaxed_again_from": "r²SCAN+rVV10", "calculation": "quasi-harmonic phonons", "notes": ["Learned potentials only chose its wavevectors and screened its stability."], "values": {"volume": 27.03}, "details": {"volume": "and 25.74 without them"}, "minus_measured": {"volume": 0.03}, "vCPU_hours": 0.24, "longest_run": "Our DFT code, PBEsol single point (8 atoms, 4×4×4 k-mesh): 15 s on 4 vCPUs (Intel Xeon)"}], "GGAs with dispersion forces": [{"method": "BEEF-vdW", "program": "VASP 6.6.1", "values": {"volume": 27.62, "a": 6.046}, "minus_measured": {"volume": 0.62, "a": 0.046}, "volume_above_measured_percent": 2.3}, {"method": "optB86b-vdW", "program": "VASP 6.6.1", "values": {"volume": 26.42, "a": 5.957}, "minus_measured": {"volume": -0.58, "a": -0.043}, "volume_above_measured_percent": -2.1}, {"method": "optB88-vdW", "program": "VASP 6.6.1", "values": {"volume": 26.8, "a": 5.985}, "minus_measured": {"volume": -0.2, "a": -0.015}, "volume_above_measured_percent": -0.7}, {"method": "PBE+D3", "program": "our DFT code", "values": {"volume": 25.18, "a": 5.862}, "minus_measured": {"volume": -1.82, "a": -0.138}, "volume_above_measured_percent": -6.7, "vCPU_hours": 0.014, "longest_run": "Our DFT code, PBE+D3 relaxation (2 atoms, 6×6×6 k-mesh, 3 steps): 2 s on 4 vCPUs (Intel Xeon)"}, {"method": "rev-vdW-DF2", "program": "VASP 6.6.1", "values": {"volume": 26.47, "a": 5.961}, "minus_measured": {"volume": -0.53, "a": -0.039}, "volume_above_measured_percent": -2.0}, {"method": "revPBE+D3", "program": "our DFT code", "values": {"volume": 24.51, "a": 5.81}, "minus_measured": {"volume": -2.49, "a": -0.19}, "volume_above_measured_percent": -9.2, "vCPU_hours": 0.018, "longest_run": "Our DFT code, revPBE+D3 relaxation (2 atoms, 6×6×6 k-mesh, 3 steps): 7 s on 4 vCPUs (Intel Xeon)"}, {"method": "rVV10", "program": "VASP 6.6.1", "values": {"volume": 27.08, "a": 6.006}, "minus_measured": {"volume": 0.08, "a": 0.006}, "volume_above_measured_percent": 0.3}, {"method": "vdW-DF-cx", "program": "VASP 6.6.1", "values": {"volume": 26.23, "a": 5.942}, "minus_measured": {"volume": -0.77, "a": -0.058}, "volume_above_measured_percent": -2.9}, {"method": "vdW-DF2", "program": "VASP 6.6.1", "values": {"volume": 29.18, "a": 6.158}, "minus_measured": {"volume": 2.18, "a": 0.158}, "volume_above_measured_percent": 8.1}, {"method": "vdW-DF3-opt2", "program": "VASP 6.6.1", "values": {"volume": 26.11, "a": 5.934}, "minus_measured": {"volume": -0.89, "a": -0.066}, "volume_above_measured_percent": -3.3}], "meta-GGAs": [{"method": "LAK", "program": "VASP 6.6.1", "values": {"volume": 28.46, "a": 6.106}, "minus_measured": {"volume": 1.46, "a": 0.106}, "volume_above_measured_percent": 5.4}, {"method": "MS2", "program": "VASP 6.6.1", "values": {"volume": 26.41, "a": 5.956}, "minus_measured": {"volume": -0.59, "a": -0.044}, "volume_above_measured_percent": -2.2}, {"method": "r²SCAN", "program": "our DFT code", "values": {"volume": 27.26, "a": 6.019}, "minus_measured": {"volume": 0.26, "a": 0.019}, "volume_above_measured_percent": 1.0, "vCPU_hours": 0.017, "longest_run": "Our DFT code, r²SCAN single point (2 atoms, 6×6×6 k-mesh, spin-polarised): 8 s on 4 vCPUs (Intel Xeon)"}, {"method": "r²SCAN", "program": "VASP 6.6.1", "values": {"volume": 27.31, "a": 6.023}, "minus_measured": {"volume": 0.31, "a": 0.023}, "volume_above_measured_percent": 1.1}, {"method": "r²SCAN+D3", "program": "our DFT code", "values": {"volume": 26.32, "a": 5.95}, "minus_measured": {"volume": -0.68, "a": -0.05}, "volume_above_measured_percent": -2.5, "vCPU_hours": 0.013, "longest_run": "Our DFT code, r²SCAN+D3 single point with band energies (2 atoms, 6×6×6 k-mesh, bands at 47 k-points): 4 s on 4 vCPUs (Intel Xeon)"}, {"method": "r²SCAN+D4", "program": "our DFT code", "values": {"volume": 26.8, "a": 5.985}, "minus_measured": {"volume": -0.2, "a": -0.015}, "volume_above_measured_percent": -0.7, "vCPU_hours": 0.018, "longest_run": "Our DFT code, r²SCAN+D4 single point (2 atoms, 6×6×6 k-mesh, spin-polarised): 4 s on 4 vCPUs (Intel Xeon)"}, {"method": "r²SCAN+rVV10", "program": "our DFT code", "values": {"volume": 26.52, "a": 5.964}, "minus_measured": {"volume": -0.48, "a": -0.036}, "volume_above_measured_percent": -1.8, "vCPU_hours": 0.023, "longest_run": "Our DFT code, r²SCAN+rVV10 single point with band energies (2 atoms, 6×6×6 k-mesh, bands at 47 k-points): 6 s on 4 vCPUs (Intel Xeon)"}, {"method": "SCAN", "program": "VASP 6.6.1", "values": {"volume": 27.01, "a": 6.001}, "minus_measured": {"volume": 0.01, "a": 0.001}, "volume_above_measured_percent": 0.0}, {"method": "r²SCAN+rVV10, at 300 K with vibrations", "program": "Our DFT code; the learned potential PET-OMAD; the learned potential PET-MAD; the learned potential PET-OMat", "structure_from": "r²SCAN+rVV10", "calculation": "quasi-harmonic phonons", "notes": ["Learned potentials only chose its wavevectors and screened its stability."], "values": {"volume": 27.84}, "details": {"volume": "and 26.52 without them"}, "minus_measured": {"volume": 0.84}, "vCPU_hours": 1.4, "longest_run": "Our DFT code, r²SCAN+rVV10 single point (8 atoms, 4×4×4 k-mesh): 3.8 min on 4 vCPUs (Intel Xeon)"}], "hybrid functionals": [{"method": "B3LYP", "program": "our DFT code", "values": {"volume": 28.71, "a": 6.124}, "minus_measured": {"volume": 1.71, "a": 0.124}, "volume_above_measured_percent": 6.3, "vCPU_hours": 0.063, "longest_run": "Our DFT code, r²SCAN single point (2 atoms, 6×6×6 k-mesh, spin-polarised): 8 s on 4 vCPUs (Intel Xeon)"}, {"method": "HSE06", "program": "our DFT code", "values": {"volume": 27.04, "a": 6.003}, "minus_measured": {"volume": 0.04, "a": 0.003}, "volume_above_measured_percent": 0.1, "vCPU_hours": 0.091, "longest_run": "Our DFT code, r²SCAN single point (2 atoms, 6×6×6 k-mesh, spin-polarised): 8 s on 4 vCPUs (Intel Xeon)"}, {"method": "HSE06+D3", "program": "our DFT code", "values": {"volume": 24.55, "a": 5.813}, "minus_measured": {"volume": -2.45, "a": -0.187}, "volume_above_measured_percent": -9.1, "vCPU_hours": 0.063, "longest_run": "Our DFT code, r²SCAN+rVV10 single point (2 atoms, 6×6×6 k-mesh, spin-polarised): 5 s on 4 vCPUs (Intel Xeon)"}, {"method": "HSEsol", "program": "our DFT code", "values": {"volume": 26.03, "a": 5.928}, "minus_measured": {"volume": -0.97, "a": -0.072}, "volume_above_measured_percent": -3.6, "vCPU_hours": 0.11, "longest_run": "Our DFT code, HSEsol single point with band energies (2 atoms, 5×5×5 k-mesh, bands at 3 k-points): 15 s on 16 vCPUs (Intel Xeon)"}, {"method": "PBE0", "program": "our DFT code", "values": {"volume": 26.99, "a": 5.999}, "minus_measured": {"volume": -0.01, "a": -0.001}, "volume_above_measured_percent": 0.0, "vCPU_hours": 0.053, "longest_run": "Our DFT code, r²SCAN single point (2 atoms, 6×6×6 k-mesh, spin-polarised): 8 s on 4 vCPUs (Intel Xeon)"}, {"method": "r²SCAN0", "program": "our DFT code", "values": {"volume": 27.09, "a": 6.006}, "minus_measured": {"volume": 0.09, "a": 0.006}, "volume_above_measured_percent": 0.3, "vCPU_hours": 0.1, "longest_run": "Our DFT code, r²SCAN0 relaxation (2 atoms, 4×4×4 k-mesh, 3 steps): 15 s on 16 vCPUs (AMD EPYC)"}, {"method": "r²SCANh", "program": "our DFT code", "values": {"volume": 27.26, "a": 6.019}, "minus_measured": {"volume": 0.26, "a": 0.019}, "volume_above_measured_percent": 1.0, "vCPU_hours": 0.074, "longest_run": "Our DFT code, r²SCANh single point with band energies (2 atoms, 5×5×5 k-mesh, bands at 3 k-points): 10 s on 16 vCPUs (AMD EPYC)"}], "quantum Monte Carlo and coupled clusters": [{"method": "AFQMC", "program": "Our DFT code; VASP 6.6.1", "structure_from": "r²SCAN+rVV10", "calculation": "AFQMC on the volume", "qualified_as": {"volume": "in a supercell of 8 atoms, carried to the infinite crystal by the RPA"}, "uncertainty_of_the_calculation": {"volume": 0.35}, "notes": ["Our DFT code calculated the energy by auxiliary-field quantum Monte Carlo (AFQMC) at 24.00, 26.52 and 29.31 Å³ per atom, in a supercell of 8 atoms at one k-point, with a basis made from PBEsol's orbitals. VASP carried it to the infinite crystal by the random-phase approximation (RPA) on Hartree–Fock orbitals."], "values": {"volume": 26.39}, "minus_measured": {"volume": -0.61}}]}, "without_a_value": [{"methods": ["revTPSS in VASP"], "why": "Our set-up doesn't run it."}, {"methods": ["OFR2 in VASP"], "why": "Our set-up doesn't run it."}, {"methods": ["r²SCAN-L in VASP"], "why": "Our set-up doesn't run it."}]}